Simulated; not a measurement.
{"formula": "GdPd", "space_group": "Cmcm", "property": "cell", "units": {"volume": "Å³ per atom", "a": "Å", "b": "Å", "c": "Å"}, "notes": ["The measured volume is a single paper's, mostly at room temperature, and other papers' can differ from it by 1 or 2%.", "A calculated cell leaves out zero-point and thermal expansion, unless its method names them.", "The starting structure is a measured one from the Crystallography Open Database, with 4 atoms in the primitive cell.", "Each ground state has the lowest of a few collinear magnetic orders, which needn't be the real crystal's.", "A method without structure_from relaxed the crystal itself. Its time sums all of its runs on this crystal, with any search of magnetic orders. A method with structure_from starts from that ground state, whose runs its time leaves out, and so does one with relaxed_again_from, which then relaxes the crystal by its own method. Runs on elements and free atoms, which many crystals share, are mostly left out too. Machines differ, so like runs' times can differ severalfold. K-points are counted before symmetry."], "measured": [{"quantity": "volume", "value": 22.41, "conditions": "at an unlisted temperature", "source": "Comptes Rendus Hebdomadaires des Seances de l'Academie des Sciences, Serie B 266, 1483, 1968; COD 1522695"}, {"quantity": "a", "value": 3.736, "conditions": "at an unlisted temperature", "source": "Comptes Rendus Hebdomadaires des Seances de l'Academie des Sciences, Serie B 266, 1483, 1968; COD 1522695"}, {"quantity": "b", "value": 10.55, "conditions": "at an unlisted temperature", "source": "Comptes Rendus Hebdomadaires des Seances de l'Academie des Sciences, Serie B 266, 1483, 1968; COD 1522695"}, {"quantity": "c", "value": 4.548, "conditions": "at an unlisted temperature", "source": "Comptes Rendus Hebdomadaires des Seances de l'Academie des Sciences, Serie B 266, 1483, 1968; COD 1522695"}], "calculated": {"learned potentials": [{"method": "MACE-MPA-0 (a learned potential that was trained on PBE), at its own relaxed structure and not DFT's", "program": "UPET 0.3.1; MACE 0.3.16; ASE 3.30", "calculation": "a look by learned potentials", "values": {"volume": 23.47}, "minus_measured": {"volume": 1.06}, "vCPU_hours": 0.32, "longest_run": "The learned potentials MACE-MPA-0, PET-OMat and PET-OMATPES, relaxation in each (10 atoms): 31 s on 4 vCPUs (AMD EPYC)", "time_is_shared_with": ["PET-OMATPES", "PET-OMat"]}, {"method": "PET-OMat (a learned potential that was trained on PBE), at its own relaxed structure and not DFT's", "program": "UPET 0.3.1; MACE 0.3.16; ASE 3.30", "calculation": "a look by learned potentials", "values": {"volume": 23.44}, "minus_measured": {"volume": 1.03}, "vCPU_hours": 0.32, "longest_run": "The learned potentials MACE-MPA-0, PET-OMat and PET-OMATPES, relaxation in each (10 atoms): 31 s on 4 vCPUs (AMD EPYC)", "time_is_shared_with": ["PET-OMATPES", "MACE-MPA-0"]}, {"method": "PET-OMATPES (a learned potential that was trained on r²SCAN), at its own relaxed structure and not DFT's", "program": "UPET 0.3.1; MACE 0.3.16; ASE 3.30", "calculation": "a look by learned potentials", "values": {"volume": 22.85}, "minus_measured": {"volume": 0.44}, "vCPU_hours": 0.32, "longest_run": "The learned potentials MACE-MPA-0, PET-OMat and PET-OMATPES, relaxation in each (10 atoms): 31 s on 4 vCPUs (AMD EPYC)", "time_is_shared_with": ["PET-OMat", "MACE-MPA-0"]}], "the local density approximation": [{"method": "LDA", "program": "our DFT code", "values": {"volume": 21.27, "a": 3.674, "b": 10.405, "c": 4.451}, "minus_measured": {"volume": -1.14, "a": -0.062, "b": -0.145, "c": -0.097}, "volume_above_measured_percent": -5.1, "magnetic_order": "antiferromagnetic", "vCPU_hours": 0.63, "longest_run": "Our DFT code, LDA single point with band energies (8 atoms, 1,280 k-points, bands at 388 k-points, spin-polarised): 41 s on 16 vCPUs (AMD EPYC)"}], "GGAs": [{"method": "AM05", "program": "VASP 6.6.1", "values": {"volume": 22.09, "a": 3.715, "b": 10.535, "c": 4.515}, "minus_measured": {"volume": -0.32, "a": -0.021, "b": -0.015, "c": -0.033}, "volume_above_measured_percent": -1.4, "magnetic_order": "antiferromagnetic, undecided"}, {"method": "BLYP", "program": "our DFT code", "values": {"volume": 24.48, "a": 3.897, "b": 10.975, "c": 4.58}, "minus_measured": {"volume": 2.07, "a": 0.161, "b": 0.425, "c": 0.032}, "volume_above_measured_percent": 9.3, "magnetic_order": "antiferromagnetic, undecided", "vCPU_hours": 0.53, "longest_run": "Our DFT code, BLYP relaxation (4 atoms, 2,160 k-points, spin-polarised, 6 steps): 37 s on 16 vCPUs (AMD EPYC)"}, {"method": "PBE", "program": "VASP 6.6.1", "values": {"volume": 23.36, "a": 3.811, "b": 10.757, "c": 4.557}, "minus_measured": {"volume": 0.95, "a": 0.075, "b": 0.207, "c": 0.009}, "volume_above_measured_percent": 4.2, "magnetic_order": "antiferromagnetic, undecided"}, {"method": "PBE", "program": "our DFT code", "values": {"volume": 23.25, "a": 3.8, "b": 10.724, "c": 4.565}, "minus_measured": {"volume": 0.84, "a": 0.064, "b": 0.174, "c": 0.017}, "volume_above_measured_percent": 3.8, "magnetic_order": "antiferromagnetic", "vCPU_hours": 0.87, "longest_run": "Our DFT code, PBE relaxation (4 atoms, 2,400 k-points, spin-polarised, 6 steps): 38 s on 16 vCPUs (AMD EPYC)"}, {"method": "PBEsol", "program": "our DFT code", "values": {"volume": 22.04, "a": 3.718, "b": 10.52, "c": 4.508}, "minus_measured": {"volume": -0.37, "a": -0.018, "b": -0.03, "c": -0.04}, "volume_above_measured_percent": -1.6, "magnetic_order": "antiferromagnetic", "vCPU_hours": 0.62, "longest_run": "Our DFT code, PBEsol single point with band energies (8 atoms, 1,280 k-points, bands at 360 k-points, spin-polarised): 42 s on 16 vCPUs (AMD EPYC)"}, {"method": "PBEsol", "program": "VASP 6.6.1", "values": {"volume": 22.04, "a": 3.719, "b": 10.525, "c": 4.503}, "minus_measured": {"volume": -0.37, "a": -0.017, "b": -0.025, "c": -0.045}, "volume_above_measured_percent": -1.7, "magnetic_order": "antiferromagnetic"}, {"method": "revPBE", "program": "our DFT code", "values": {"volume": 23.84, "a": 3.835, "b": 10.818, "c": 4.596}, "minus_measured": {"volume": 1.43, "a": 0.099, "b": 0.268, "c": 0.048}, "volume_above_measured_percent": 6.4, "magnetic_order": "antiferromagnetic, undecided", "vCPU_hours": 0.62, "longest_run": "Our DFT code, revPBE single point with band energies (8 atoms, 1,080 k-points, bands at 335 k-points, spin-polarised): 33 s on 16 vCPUs (AMD EPYC)"}, {"method": "RPBE", "program": "our DFT code", "values": {"volume": 24.08, "a": 3.852, "b": 10.861, "c": 4.604}, "minus_measured": {"volume": 1.67, "a": 0.116, "b": 0.311, "c": 0.056}, "volume_above_measured_percent": 7.5, "magnetic_order": "antiferromagnetic, undecided", "vCPU_hours": 0.75, "longest_run": "Our DFT code, RPBE relaxation (8 atoms, 1,080 k-points, spin-polarised, 5 steps): 59 s on 16 vCPUs (AMD EPYC)"}], "GGAs with dispersion forces": [{"method": "BEEF-vdW", "program": "VASP 6.6.1", "values": {"volume": 23.89, "a": 3.816, "b": 10.879, "c": 4.602}, "minus_measured": {"volume": 1.48, "a": 0.08, "b": 0.329, "c": 0.054}, "volume_above_measured_percent": 6.6, "magnetic_order": "antiferromagnetic, undecided"}, {"method": "optB86b-vdW", "program": "VASP 6.6.1", "values": {"volume": 22.52, "a": 3.745, "b": 10.635, "c": 4.523}, "minus_measured": {"volume": 0.11, "a": 0.009, "b": 0.085, "c": -0.025}, "volume_above_measured_percent": 0.5, "magnetic_order": "antiferromagnetic, undecided"}, {"method": "optB88-vdW", "program": "VASP 6.6.1", "values": {"volume": 23.0, "a": 3.786, "b": 10.722, "c": 4.532}, "minus_measured": {"volume": 0.59, "a": 0.05, "b": 0.172, "c": -0.016}, "volume_above_measured_percent": 2.6, "magnetic_order": "antiferromagnetic, undecided"}, {"method": "PBE+D3", "program": "our DFT code", "values": {"volume": 22.17, "a": 3.705, "b": 10.562, "c": 4.532}, "minus_measured": {"volume": -0.24, "a": -0.031, "b": 0.012, "c": -0.016}, "volume_above_measured_percent": -1.1, "magnetic_order": "antiferromagnetic", "vCPU_hours": 0.53, "longest_run": "Our DFT code, PBE+D3 single point with band energies (8 atoms, 1,280 k-points, bands at 378 k-points, spin-polarised): 28 s on 16 vCPUs (AMD EPYC)"}, {"method": "rev-vdW-DF2", "program": "VASP 6.6.1", "values": {"volume": 22.67, "a": 3.755, "b": 10.659, "c": 4.531}, "minus_measured": {"volume": 0.26, "a": 0.019, "b": 0.109, "c": -0.017}, "volume_above_measured_percent": 1.2, "magnetic_order": "antiferromagnetic, undecided"}, {"method": "revPBE+D3", "program": "our DFT code", "values": {"volume": 21.73, "a": 3.655, "b": 10.516, "c": 4.522}, "minus_measured": {"volume": -0.68, "a": -0.081, "b": -0.034, "c": -0.026}, "volume_above_measured_percent": -3.0, "magnetic_order": "antiferromagnetic", "vCPU_hours": 1.0, "longest_run": "Our DFT code, revPBE+D3 single point (8 atoms, 1,280 k-points, spin-polarised): 77 s on 16 vCPUs (AMD EPYC)"}, {"method": "rVV10", "program": "VASP 6.6.1", "values": {"volume": 23.54, "a": 3.802, "b": 10.812, "c": 4.581}, "minus_measured": {"volume": 1.13, "a": 0.066, "b": 0.262, "c": 0.033}, "volume_above_measured_percent": 5.1, "magnetic_order": "antiferromagnetic, undecided"}, {"method": "vdW-DF-cx", "program": "VASP 6.6.1", "values": {"volume": 22.15, "a": 3.719, "b": 10.561, "c": 4.512}, "minus_measured": {"volume": -0.26, "a": -0.017, "b": 0.011, "c": -0.036}, "volume_above_measured_percent": -1.1, "magnetic_order": "antiferromagnetic"}, {"method": "vdW-DF2", "program": "VASP 6.6.1", "values": {"volume": 25.3, "a": 3.93, "b": 11.115, "c": 4.632}, "minus_measured": {"volume": 2.89, "a": 0.194, "b": 0.565, "c": 0.084}, "volume_above_measured_percent": 12.9, "magnetic_order": "antiferromagnetic, undecided"}, {"method": "vdW-DF3-opt2", "program": "VASP 6.6.1", "values": {"volume": 22.56, "a": 3.746, "b": 10.641, "c": 4.527}, "minus_measured": {"volume": 0.15, "a": 0.01, "b": 0.091, "c": -0.021}, "volume_above_measured_percent": 0.7, "magnetic_order": "antiferromagnetic, undecided"}], "meta-GGAs": [{"method": "LAK", "program": "VASP 6.6.1", "values": {"volume": 24.36, "a": 3.818, "b": 11.03, "c": 4.627}, "minus_measured": {"volume": 1.95, "a": 0.082, "b": 0.48, "c": 0.079}, "volume_above_measured_percent": 8.7, "magnetic_order": "ferromagnetic"}, {"method": "r²SCAN", "program": "our DFT code", "values": {"volume": 22.85, "a": 3.781, "b": 10.667, "c": 4.533}, "minus_measured": {"volume": 0.44, "a": 0.045, "b": 0.117, "c": -0.015}, "volume_above_measured_percent": 2.0, "magnetic_order": "ferromagnetic, undecided", "vCPU_hours": 0.99, "longest_run": "Our DFT code, r²SCAN relaxation (8 atoms, 1,280 k-points, spin-polarised, 4 steps): 66 s on 16 vCPUs (AMD EPYC)"}, {"method": "r²SCAN", "program": "VASP 6.6.1", "values": {"volume": 22.86, "a": 3.785, "b": 10.648, "c": 4.538}, "minus_measured": {"volume": 0.45, "a": 0.049, "b": 0.098, "c": -0.01}, "volume_above_measured_percent": 2.0, "magnetic_order": "ferromagnetic, undecided"}, {"method": "r²SCAN", "program": "ABINIT 10.8.3", "values": {"volume": 23.05, "a": 3.796, "b": 10.709, "c": 4.536}, "minus_measured": {"volume": 0.64, "a": 0.06, "b": 0.159, "c": -0.012}, "volume_above_measured_percent": 2.9, "magnetic_order": "ferromagnetic, undecided"}, {"method": "r²SCAN+D3", "program": "our DFT code", "values": {"volume": 22.36, "a": 3.74, "b": 10.591, "c": 4.516}, "minus_measured": {"volume": -0.05, "a": 0.004, "b": 0.041, "c": -0.032}, "volume_above_measured_percent": -0.2, "magnetic_order": "ferromagnetic, undecided", "vCPU_hours": 0.87, "longest_run": "Our DFT code, r²SCAN+D3 single point (8 atoms, 1,280 k-points, spin-polarised): 38 s on 16 vCPUs (AMD EPYC)"}, {"method": "r²SCAN+D4", "program": "our DFT code", "values": {"volume": 22.64, "a": 3.764, "b": 10.634, "c": 4.526}, "minus_measured": {"volume": 0.23, "a": 0.028, "b": 0.084, "c": -0.022}, "volume_above_measured_percent": 1.0, "magnetic_order": "ferromagnetic, undecided", "vCPU_hours": 0.84, "longest_run": "Our DFT code, r²SCAN+D4 relaxation (8 atoms, 1,280 k-points, spin-polarised, 4 steps): 40 s on 16 vCPUs (AMD EPYC)"}, {"method": "r²SCAN+rVV10", "program": "our DFT code", "values": {"volume": 22.47, "a": 3.749, "b": 10.61, "c": 4.519}, "minus_measured": {"volume": 0.06, "a": 0.013, "b": 0.06, "c": -0.029}, "volume_above_measured_percent": 0.3, "magnetic_order": "ferromagnetic, undecided", "vCPU_hours": 0.9, "longest_run": "Our DFT code, r²SCAN+rVV10 relaxation (8 atoms, 1,280 k-points, spin-polarised, 5 steps): 40 s on 16 vCPUs (AMD EPYC)"}], "hybrid functionals": [{"method": "B3LYP", "program": "our DFT code", "values": {"volume": 23.98, "a": 3.804, "b": 10.759, "c": 4.687}, "minus_measured": {"volume": 1.57, "a": 0.068, "b": 0.209, "c": 0.139}, "volume_above_measured_percent": 7.0, "magnetic_order": "ferromagnetic, undecided", "vCPU_hours": 22, "longest_run": "Our DFT code, B3LYP relaxation (8 atoms, 144 k-points, spin-polarised, 7 steps): 45 min on 16 vCPUs (AMD EPYC)"}, {"method": "HSE06", "program": "our DFT code", "values": {"volume": 23.14, "a": 3.783, "b": 10.524, "c": 4.65}, "minus_measured": {"volume": 0.73, "a": 0.047, "b": -0.026, "c": 0.102}, "volume_above_measured_percent": 3.3, "magnetic_order": "ferromagnetic, undecided", "vCPU_hours": 18, "longest_run": "Our DFT code, HSE06 relaxation (8 atoms, 144 k-points, spin-polarised, 5 steps): 32 min on 16 vCPUs (AMD EPYC)"}, {"method": "HSE06+D3", "program": "our DFT code", "values": {"volume": 21.64, "a": 3.666, "b": 10.35, "c": 4.562}, "minus_measured": {"volume": -0.77, "a": -0.07, "b": -0.2, "c": 0.014}, "volume_above_measured_percent": -3.4, "magnetic_order": "ferromagnetic, undecided", "vCPU_hours": 21, "longest_run": "Our DFT code, HSE06+D3 relaxation (8 atoms, 144 k-points, spin-polarised, 9 steps): 48 min on 16 vCPUs (AMD EPYC)"}, {"method": "HSEsol", "program": "our DFT code", "values": {"volume": 22.32, "a": 3.733, "b": 10.423, "c": 4.589}, "minus_measured": {"volume": -0.09, "a": -0.003, "b": -0.127, "c": 0.041}, "volume_above_measured_percent": -0.4, "magnetic_order": "ferromagnetic, undecided", "vCPU_hours": 13, "longest_run": "Our DFT code, HSEsol relaxation (8 atoms, 144 k-points, spin-polarised, 6 steps): 25 min on 16 vCPUs (AMD EPYC)"}, {"method": "PBE0", "program": "our DFT code", "values": {"volume": 23.2, "a": 3.782, "b": 10.637, "c": 4.614}, "minus_measured": {"volume": 0.79, "a": 0.046, "b": 0.087, "c": 0.066}, "volume_above_measured_percent": 3.5, "magnetic_order": "ferromagnetic, undecided", "vCPU_hours": 21, "longest_run": "Our DFT code, PBE0 relaxation (8 atoms, 144 k-points, spin-polarised, 5 steps): 35 min on 16 vCPUs (AMD EPYC)"}, {"method": "r²SCAN0", "program": "our DFT code", "values": {"volume": 22.98, "a": 3.787, "b": 10.683, "c": 4.545}, "minus_measured": {"volume": 0.57, "a": 0.051, "b": 0.133, "c": -0.003}, "volume_above_measured_percent": 2.6, "magnetic_order": "ferromagnetic, undecided", "vCPU_hours": 24, "longest_run": "Our DFT code, r²SCAN0 relaxation (8 atoms, 144 k-points, spin-polarised, 5 steps): 38 min on 16 vCPUs (AMD EPYC)"}, {"method": "r²SCANh", "program": "our DFT code", "values": {"volume": 22.93, "a": 3.808, "b": 10.645, "c": 4.525}, "minus_measured": {"volume": 0.52, "a": 0.072, "b": 0.095, "c": -0.023}, "volume_above_measured_percent": 2.3, "magnetic_order": "ferromagnetic, undecided", "vCPU_hours": 12, "longest_run": "Our DFT code, r²SCANh relaxation (8 atoms, 144 k-points, spin-polarised, 4 steps): 17 min on 16 vCPUs (AMD EPYC)"}]}, "without_a_value": [{"methods": ["SCAN in VASP"], "why": "Our set-up doesn't run it."}, {"methods": ["revTPSS in VASP"], "why": "Our set-up doesn't run it."}, {"methods": ["MS2 in VASP"], "why": "Our set-up doesn't run it."}, {"methods": ["r²SCAN-L in VASP"], "why": "Our set-up doesn't run it."}, {"methods": ["OFR2 in VASP"], "why": "Our set-up doesn't run it."}]}